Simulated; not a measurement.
{"formula": "PrH2", "space_group": "Fm-3m", "property": "cell", "units": {"volume": "Å³ per atom", "a": "Å"}, "notes": ["The measured volume is a single paper's, mostly at room temperature, and other papers' can differ from it by 1 or 2%.", "A calculated cell leaves out zero-point and thermal expansion, unless its method names them.", "The starting structure is a measured one, of the deuterated compound, from the Crystallography Open Database, with 3 atoms in the primitive cell.", "Our PAW files hold the 4f electrons of Pr in the core, as those of a trivalent ion, so its 4f moments and levels are left out unless a method treats that shell by name.", "A method without structure_from relaxed the crystal itself. Its time sums all of its runs on this crystal, with any search of magnetic orders. A method with structure_from starts from that ground state, whose runs its time leaves out, and so does one with relaxed_again_from, which then relaxes the crystal by its own method. Runs on elements and free atoms, which many crystals share, are mostly left out too. Machines differ, so like runs' times can differ severalfold. K-points are counted before symmetry."], "measured": [{"quantity": "volume", "value": 13.8, "conditions": "at an unlisted temperature, of the deuterated compound", "source": "Arons and Cable, Solid State Communications 55, 835, 1985; COD 1537670"}, {"quantity": "a", "value": 5.491, "conditions": "at an unlisted temperature, of the deuterated compound", "source": "Arons and Cable, Solid State Communications 55, 835, 1985; COD 1537670"}], "calculated": {"learned potentials": [{"method": "MACE-MPA-0 (a learned potential that was trained on PBE), at its own relaxed structure and not DFT's", "program": "UPET 0.3.1; MACE 0.3.16; ASE 3.30", "calculation": "a look by learned potentials", "values": {"volume": 14.13}, "minus_measured": {"volume": 0.33}, "vCPU_hours": 0.18, "longest_run": "The learned potentials MACE-MPA-0 and PET-OMat, relaxation in each (31 atoms): 21 s on 4 vCPUs (Intel Xeon)", "time_is_shared_with": ["PET-OMat"]}, {"method": "PET-OMat (a learned potential that was trained on PBE), at its own relaxed structure and not DFT's", "program": "UPET 0.3.1; MACE 0.3.16; ASE 3.30", "calculation": "a look by learned potentials", "values": {"volume": 14.25}, "minus_measured": {"volume": 0.45}, "vCPU_hours": 0.18, "longest_run": "The learned potentials MACE-MPA-0 and PET-OMat, relaxation in each (31 atoms): 21 s on 4 vCPUs (Intel Xeon)", "time_is_shared_with": ["MACE-MPA-0"]}], "the local density approximation": [{"method": "LDA", "program": "our DFT code", "values": {"volume": 13.59, "a": 5.463}, "minus_measured": {"volume": -0.21, "a": -0.028}, "volume_above_measured_percent": -1.5, "vCPU_hours": 0.027, "longest_run": "Our DFT code, LDA relaxation (3 atoms, 17×17×17 k-mesh, 4 steps): 11 s on 4 vCPUs (Intel Xeon)"}], "GGAs": [{"method": "AM05", "program": "VASP 6.6.1", "values": {"volume": 13.9, "a": 5.505}, "minus_measured": {"volume": 0.1, "a": 0.014}, "volume_above_measured_percent": 0.8}, {"method": "BLYP", "program": "our DFT code", "values": {"volume": 14.86, "a": 5.629}, "minus_measured": {"volume": 1.06, "a": 0.138}, "volume_above_measured_percent": 7.7, "vCPU_hours": 0.026, "longest_run": "Our DFT code, BLYP relaxation (3 atoms, 17×17×17 k-mesh, 4 steps): 7 s on 4 vCPUs (AMD EPYC)"}, {"method": "PBE", "program": "VASP 6.6.1", "values": {"volume": 14.3, "a": 5.556}, "minus_measured": {"volume": 0.5, "a": 0.065}, "volume_above_measured_percent": 3.6}, {"method": "PBE", "program": "our DFT code", "values": {"volume": 14.34, "a": 5.562}, "minus_measured": {"volume": 0.54, "a": 0.071}, "volume_above_measured_percent": 3.9, "vCPU_hours": 0.02, "longest_run": "Our DFT code, PBE relaxation (3 atoms, 1,024 k-points, 5 steps): 4 s on 4 vCPUs (Intel Xeon)"}, {"method": "PBEsol", "program": "our DFT code", "values": {"volume": 13.87, "a": 5.5}, "minus_measured": {"volume": 0.07, "a": 0.009}, "volume_above_measured_percent": 0.5, "vCPU_hours": 0.027, "longest_run": "Our DFT code, PBEsol relaxation (3 atoms, 17×17×17 k-mesh, 4 steps): 11 s on 4 vCPUs (Intel Xeon)"}, {"method": "PBEsol", "program": "VASP 6.6.1", "values": {"volume": 13.83, "a": 5.495}, "minus_measured": {"volume": 0.03, "a": 0.004}, "volume_above_measured_percent": 0.2}, {"method": "revPBE", "program": "our DFT code", "values": {"volume": 14.58, "a": 5.593}, "minus_measured": {"volume": 0.78, "a": 0.102}, "volume_above_measured_percent": 5.7, "vCPU_hours": 0.02, "longest_run": "Our DFT code, revPBE relaxation (3 atoms, 1,024 k-points, 6 steps): 5 s on 4 vCPUs (AMD EPYC)"}, {"method": "RPBE", "program": "our DFT code", "values": {"volume": 14.67, "a": 5.605}, "minus_measured": {"volume": 0.87, "a": 0.114}, "volume_above_measured_percent": 6.4, "vCPU_hours": 0.028, "longest_run": "Our DFT code, RPBE relaxation (3 atoms, 1,024 k-points, 6 steps): 8 s on 4 vCPUs (Intel Xeon)"}], "GGAs with dispersion forces": [{"method": "BEEF-vdW", "program": "VASP 6.6.1", "values": {"volume": 14.44, "a": 5.575}, "minus_measured": {"volume": 0.64, "a": 0.084}, "volume_above_measured_percent": 4.7}, {"method": "optB86b-vdW", "program": "VASP 6.6.1", "values": {"volume": 14.09, "a": 5.53}, "minus_measured": {"volume": 0.29, "a": 0.039}, "volume_above_measured_percent": 2.1}, {"method": "optB88-vdW", "program": "VASP 6.6.1", "values": {"volume": 14.24, "a": 5.549}, "minus_measured": {"volume": 0.44, "a": 0.058}, "volume_above_measured_percent": 3.2}, {"method": "PBE+D3", "program": "our DFT code", "values": {"volume": 13.93, "a": 5.508}, "minus_measured": {"volume": 0.13, "a": 0.017}, "volume_above_measured_percent": 0.9, "vCPU_hours": 0.027, "longest_run": "Our DFT code, PBE+D3 relaxation (3 atoms, 1,024 k-points, 4 steps): 6 s on 4 vCPUs (Intel Xeon)"}, {"method": "rev-vdW-DF2", "program": "VASP 6.6.1", "values": {"volume": 14.11, "a": 5.533}, "minus_measured": {"volume": 0.31, "a": 0.042}, "volume_above_measured_percent": 2.3}, {"method": "revPBE+D3", "program": "our DFT code", "values": {"volume": 13.81, "a": 5.493}, "minus_measured": {"volume": 0.01, "a": 0.002}, "volume_above_measured_percent": 0.1, "vCPU_hours": 0.026, "longest_run": "Our DFT code, revPBE+D3 relaxation (3 atoms, 17×17×17 k-mesh, 4 steps): 7 s on 4 vCPUs (AMD EPYC)"}, {"method": "rVV10", "program": "VASP 6.6.1", "values": {"volume": 14.51, "a": 5.584}, "minus_measured": {"volume": 0.71, "a": 0.093}, "volume_above_measured_percent": 5.2}, {"method": "vdW-DF-cx", "program": "VASP 6.6.1", "values": {"volume": 13.95, "a": 5.511}, "minus_measured": {"volume": 0.15, "a": 0.02}, "volume_above_measured_percent": 1.1}, {"method": "vdW-DF2", "program": "VASP 6.6.1", "values": {"volume": 15.14, "a": 5.664}, "minus_measured": {"volume": 1.34, "a": 0.173}, "volume_above_measured_percent": 9.7}, {"method": "vdW-DF3-opt2", "program": "VASP 6.6.1", "values": {"volume": 14.06, "a": 5.525}, "minus_measured": {"volume": 0.26, "a": 0.034}, "volume_above_measured_percent": 1.9}], "meta-GGAs": [{"method": "LAK", "program": "VASP 6.6.1", "values": {"volume": 14.83, "a": 5.625}, "minus_measured": {"volume": 1.03, "a": 0.134}, "volume_above_measured_percent": 7.5}, {"method": "MS2", "program": "VASP 6.6.1", "values": {"volume": 13.98, "a": 5.515}, "minus_measured": {"volume": 0.18, "a": 0.024}, "volume_above_measured_percent": 1.3}, {"method": "OFR2", "program": "VASP 6.6.1", "values": {"volume": 13.94, "a": 5.51}, "minus_measured": {"volume": 0.14, "a": 0.019}, "volume_above_measured_percent": 1.1}, {"method": "revTPSS", "program": "VASP 6.6.1", "values": {"volume": 14.11, "a": 5.532}, "minus_measured": {"volume": 0.31, "a": 0.041}, "volume_above_measured_percent": 2.3}, {"method": "r²SCAN", "program": "our DFT code", "values": {"volume": 14.32, "a": 5.559}, "minus_measured": {"volume": 0.52, "a": 0.068}, "volume_above_measured_percent": 3.8, "vCPU_hours": 0.058, "longest_run": "Our DFT code, r²SCAN relaxation (3 atoms, 17×17×17 k-mesh, 4 steps): 17 s on 4 vCPUs (Intel Xeon)"}, {"method": "r²SCAN", "program": "VASP 6.6.1", "values": {"volume": 14.3, "a": 5.557}, "minus_measured": {"volume": 0.5, "a": 0.066}, "volume_above_measured_percent": 3.7}, {"method": "r²SCAN+D3", "program": "our DFT code", "values": {"volume": 14.12, "a": 5.534}, "minus_measured": {"volume": 0.32, "a": 0.043}, "volume_above_measured_percent": 2.4, "vCPU_hours": 0.051, "longest_run": "Our DFT code, r²SCAN+D3 relaxation (3 atoms, 17×17×17 k-mesh, 4 steps): 12 s on 4 vCPUs (Intel Xeon)"}, {"method": "r²SCAN+D4", "program": "our DFT code", "values": {"volume": 14.15, "a": 5.537}, "minus_measured": {"volume": 0.35, "a": 0.046}, "volume_above_measured_percent": 2.5, "vCPU_hours": 0.049, "longest_run": "Our DFT code, r²SCAN+D4 relaxation (3 atoms, 17×17×17 k-mesh, 4 steps): 8 s on 4 vCPUs (AMD EPYC)"}, {"method": "r²SCAN+rVV10", "program": "our DFT code", "values": {"volume": 14.17, "a": 5.541}, "minus_measured": {"volume": 0.37, "a": 0.05}, "volume_above_measured_percent": 2.7, "vCPU_hours": 0.046, "longest_run": "Our DFT code, r²SCAN+rVV10 relaxation (3 atoms, 17×17×17 k-mesh, 4 steps): 9 s on 4 vCPUs (AMD EPYC)"}, {"method": "SCAN", "program": "VASP 6.6.1", "values": {"volume": 14.21, "a": 5.545}, "minus_measured": {"volume": 0.41, "a": 0.054}, "volume_above_measured_percent": 3.0}], "hybrid functionals": [{"method": "B3LYP", "program": "our DFT code", "values": {"volume": 14.66, "a": 5.604}, "minus_measured": {"volume": 0.86, "a": 0.113}, "volume_above_measured_percent": 6.3, "vCPU_hours": 0.43, "longest_run": "Our DFT code, B3LYP relaxation (3 atoms, 8×8×8 k-mesh, 4 steps): 82 s on 16 vCPUs (Intel Xeon)"}, {"method": "HSE06", "program": "our DFT code", "values": {"volume": 14.22, "a": 5.547}, "minus_measured": {"volume": 0.42, "a": 0.056}, "volume_above_measured_percent": 3.1, "vCPU_hours": 0.54, "longest_run": "Our DFT code, HSE06 relaxation (3 atoms, 8×8×8 k-mesh, 4 steps): 1.8 min on 16 vCPUs (Intel Xeon)"}, {"method": "HSE06+D3", "program": "our DFT code", "values": {"volume": 13.63, "a": 5.469}, "minus_measured": {"volume": -0.17, "a": -0.022}, "volume_above_measured_percent": -1.2, "vCPU_hours": 0.31, "longest_run": "Our DFT code, HSE06+D3 relaxation (3 atoms, 8×8×8 k-mesh, 5 steps): 57 s on 16 vCPUs (AMD EPYC)"}, {"method": "HSEsol", "program": "our DFT code", "values": {"volume": 13.91, "a": 5.506}, "minus_measured": {"volume": 0.11, "a": 0.015}, "volume_above_measured_percent": 0.8, "vCPU_hours": 0.58, "longest_run": "Our DFT code, HSEsol relaxation (3 atoms, 8×8×8 k-mesh, 5 steps): 1.9 min on 16 vCPUs (Intel Xeon)"}, {"method": "PBE0", "program": "our DFT code", "values": {"volume": 14.22, "a": 5.547}, "minus_measured": {"volume": 0.42, "a": 0.056}, "volume_above_measured_percent": 3.1, "vCPU_hours": 0.25, "longest_run": "Our DFT code, PBE0 relaxation (3 atoms, 8×8×8 k-mesh, 4 steps): 41 s on 16 vCPUs (Intel Xeon)"}, {"method": "r²SCAN0", "program": "our DFT code", "values": {"volume": 14.26, "a": 5.552}, "minus_measured": {"volume": 0.46, "a": 0.061}, "volume_above_measured_percent": 3.4, "vCPU_hours": 0.23, "longest_run": "Our DFT code, r²SCAN0 relaxation (3 atoms, 8×8×8 k-mesh, 4 steps): 38 s on 16 vCPUs (Intel Xeon)"}, {"method": "r²SCANh", "program": "our DFT code", "values": {"volume": 14.32, "a": 5.559}, "minus_measured": {"volume": 0.52, "a": 0.068}, "volume_above_measured_percent": 3.8, "vCPU_hours": 0.27, "longest_run": "Our DFT code, r²SCANh relaxation (3 atoms, 8×8×8 k-mesh, 2 steps): 46 s on 16 vCPUs (Intel Xeon)"}]}, "without_a_value": [{"methods": ["HSE06 in VASP"], "why": "Our set-up doesn't run it."}, {"methods": ["r²SCAN in ABINIT"], "why": "Our set-up doesn't run it."}, {"methods": ["r²SCAN-L in VASP"], "why": "Our set-up doesn't run it."}]}